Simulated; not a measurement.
{"formula": "Nd2Te3", "space_group": "Pnma", "property": "cell", "units": {"volume": "Å³ per atom", "a": "Å", "b": "Å", "c": "Å"}, "notes": ["The measured volume is a single paper's, mostly at room temperature, and other papers' can differ from it by 1 or 2%.", "A calculated cell leaves out zero-point and thermal expansion, unless its method names them.", "The starting structure is a measured one from the Crystallography Open Database, with 20 atoms in the primitive cell.", "Our PAW files hold the 4f electrons of Nd in the core, as those of a trivalent ion, so its 4f moments and levels are left out unless a method treats that shell by name.", "A method without structure_from relaxed the crystal itself. Its time sums all of its runs on this crystal, with any search of magnetic orders. A method with structure_from starts from that ground state, whose runs its time leaves out, and so does one with relaxed_again_from, which then relaxes the crystal by its own method. Runs on elements and free atoms, which many crystals share, are mostly left out too. Machines differ, so like runs' times can differ severalfold. K-points are counted before symmetry."], "measured": [{"quantity": "volume", "value": 31.73, "conditions": "at 153 K", "source": "Ijjaali and Ibers, Acta Crystallographica C, 2002; COD 2012921"}, {"quantity": "a", "value": 12.186, "conditions": "at 153 K", "source": "Ijjaali and Ibers, Acta Crystallographica C, 2002; COD 2012921"}, {"quantity": "b", "value": 4.387, "conditions": "at 153 K", "source": "Ijjaali and Ibers, Acta Crystallographica C, 2002; COD 2012921"}, {"quantity": "c", "value": 11.869, "conditions": "at 153 K", "source": "Ijjaali and Ibers, Acta Crystallographica C, 2002; COD 2012921"}], "calculated": {"the local density approximation": [{"method": "LDA", "program": "our DFT code", "values": {"volume": 30.5, "a": 12.098, "b": 4.329, "c": 11.646}, "minus_measured": {"volume": -1.23, "a": -0.088, "b": -0.058, "c": -0.223}, "volume_above_measured_percent": -3.9, "vCPU_hours": 0.88, "longest_run": "Our DFT code, LDA single point with band energies (20 atoms, 84 k-points, bands at 94 k-points): 59 s on 16 vCPUs (Intel Xeon)"}], "GGAs": [{"method": "AM05", "program": "VASP 6.6.1", "values": {"volume": 31.46, "a": 12.221, "b": 4.374, "c": 11.771}, "minus_measured": {"volume": -0.27, "a": 0.035, "b": -0.013, "c": -0.098}, "volume_above_measured_percent": -0.8}, {"method": "BLYP", "program": "our DFT code", "values": {"volume": 35.41, "a": 12.562, "b": 4.521, "c": 12.471}, "minus_measured": {"volume": 3.68, "a": 0.376, "b": 0.134, "c": 0.602}, "volume_above_measured_percent": 11.6, "vCPU_hours": 1.1, "longest_run": "Our DFT code, BLYP relaxation (20 atoms, 84 k-points, 7 steps): 1.9 min on 16 vCPUs (Intel Xeon)"}, {"method": "PBE", "program": "VASP 6.6.1", "values": {"volume": 32.98, "a": 12.369, "b": 4.437, "c": 12.018}, "minus_measured": {"volume": 1.25, "a": 0.183, "b": 0.05, "c": 0.149}, "volume_above_measured_percent": 3.9}, {"method": "PBE", "program": "our DFT code", "values": {"volume": 32.99, "a": 12.37, "b": 4.436, "c": 12.025}, "minus_measured": {"volume": 1.26, "a": 0.184, "b": 0.049, "c": 0.156}, "volume_above_measured_percent": 4.0, "vCPU_hours": 0.89, "longest_run": "Our DFT code, PBE single point (20 atoms, 48 k-points, spin-polarised, light settings): 82 s on 4 vCPUs (AMD EPYC)"}, {"method": "PBEsol", "program": "our DFT code", "values": {"volume": 31.3, "a": 12.198, "b": 4.367, "c": 11.752}, "minus_measured": {"volume": -0.43, "a": 0.012, "b": -0.02, "c": -0.117}, "volume_above_measured_percent": -1.3, "vCPU_hours": 0.7, "longest_run": "Our DFT code, PBEsol single point (20 atoms, 20 k-points, spin-polarised): 41 s on 4 vCPUs (AMD EPYC)"}, {"method": "PBEsol", "program": "VASP 6.6.1", "values": {"volume": 31.3, "a": 12.208, "b": 4.367, "c": 11.741}, "minus_measured": {"volume": -0.43, "a": 0.022, "b": -0.02, "c": -0.128}, "volume_above_measured_percent": -1.4}, {"method": "revPBE", "program": "our DFT code", "values": {"volume": 33.81, "a": 12.445, "b": 4.468, "c": 12.16}, "minus_measured": {"volume": 2.08, "a": 0.259, "b": 0.081, "c": 0.291}, "volume_above_measured_percent": 6.6, "vCPU_hours": 1.7, "longest_run": "Our DFT code, revPBE relaxation (20 atoms, 84 k-points, 8 steps): 4.0 min on 16 vCPUs (AMD EPYC)"}, {"method": "RPBE", "program": "our DFT code", "values": {"volume": 34.13, "a": 12.475, "b": 4.48, "c": 12.214}, "minus_measured": {"volume": 2.4, "a": 0.289, "b": 0.093, "c": 0.345}, "volume_above_measured_percent": 7.6, "vCPU_hours": 1.2, "longest_run": "Our DFT code, RPBE relaxation (20 atoms, 84 k-points, 8 steps): 2.3 min on 16 vCPUs (Intel Xeon)"}], "GGAs with dispersion forces": [{"method": "BEEF-vdW", "program": "VASP 6.6.1", "values": {"volume": 33.59, "a": 12.427, "b": 4.452, "c": 12.143}, "minus_measured": {"volume": 1.86, "a": 0.241, "b": 0.065, "c": 0.274}, "volume_above_measured_percent": 5.9}, {"method": "optB86b-vdW", "program": "VASP 6.6.1", "values": {"volume": 32.17, "a": 12.298, "b": 4.4, "c": 11.891}, "minus_measured": {"volume": 0.44, "a": 0.112, "b": 0.013, "c": 0.022}, "volume_above_measured_percent": 1.4}, {"method": "optB88-vdW", "program": "VASP 6.6.1", "values": {"volume": 32.88, "a": 12.36, "b": 4.428, "c": 12.017}, "minus_measured": {"volume": 1.15, "a": 0.174, "b": 0.041, "c": 0.148}, "volume_above_measured_percent": 3.6}, {"method": "PBE+D3", "program": "our DFT code", "values": {"volume": 31.59, "a": 12.238, "b": 4.372, "c": 11.806}, "minus_measured": {"volume": -0.14, "a": 0.052, "b": -0.015, "c": -0.063}, "volume_above_measured_percent": -0.4, "vCPU_hours": 1.0, "longest_run": "Our DFT code, PBE+D3 single point (20 atoms, 48 k-points, spin-polarised, light settings): 73 s on 4 vCPUs (AMD EPYC)"}, {"method": "rev-vdW-DF2", "program": "VASP 6.6.1", "values": {"volume": 32.24, "a": 12.305, "b": 4.403, "c": 11.9}, "minus_measured": {"volume": 0.51, "a": 0.119, "b": 0.016, "c": 0.031}, "volume_above_measured_percent": 1.6}, {"method": "revPBE+D3", "program": "our DFT code", "values": {"volume": 31.16, "a": 12.194, "b": 4.347, "c": 11.756}, "minus_measured": {"volume": -0.57, "a": 0.008, "b": -0.04, "c": -0.113}, "volume_above_measured_percent": -1.8, "vCPU_hours": 1.2, "longest_run": "Our DFT code, revPBE+D3 relaxation (20 atoms, 84 k-points, 7 steps): 55 s on 16 vCPUs (AMD EPYC)"}, {"method": "rVV10", "program": "VASP 6.6.1", "values": {"volume": 33.84, "a": 12.472, "b": 4.468, "c": 12.144}, "minus_measured": {"volume": 2.11, "a": 0.286, "b": 0.081, "c": 0.275}, "volume_above_measured_percent": 6.7}, {"method": "vdW-DF-cx", "program": "VASP 6.6.1", "values": {"volume": 31.62, "a": 12.245, "b": 4.378, "c": 11.799}, "minus_measured": {"volume": -0.11, "a": 0.059, "b": -0.009, "c": -0.07}, "volume_above_measured_percent": -0.3}, {"method": "vdW-DF2", "program": "VASP 6.6.1", "values": {"volume": 36.21, "a": 12.68, "b": 4.553, "c": 12.542}, "minus_measured": {"volume": 4.48, "a": 0.494, "b": 0.166, "c": 0.673}, "volume_above_measured_percent": 14.1}, {"method": "vdW-DF3-opt2", "program": "VASP 6.6.1", "values": {"volume": 32.04, "a": 12.285, "b": 4.395, "c": 11.869}, "minus_measured": {"volume": 0.31, "a": 0.099, "b": 0.008, "c": 0.0}, "volume_above_measured_percent": 1.0}], "meta-GGAs": [{"method": "LAK", "program": "VASP 6.6.1", "values": {"volume": 34.9, "a": 12.547, "b": 4.504, "c": 12.352}, "minus_measured": {"volume": 3.17, "a": 0.361, "b": 0.117, "c": 0.483}, "volume_above_measured_percent": 10.0}, {"method": "MS2", "program": "VASP 6.6.1", "values": {"volume": 31.86, "a": 12.265, "b": 4.391, "c": 11.832}, "minus_measured": {"volume": 0.13, "a": 0.079, "b": 0.004, "c": -0.037}, "volume_above_measured_percent": 0.4}, {"method": "revTPSS", "program": "VASP 6.6.1", "values": {"volume": 32.14, "a": 12.308, "b": 4.402, "c": 11.864}, "minus_measured": {"volume": 0.41, "a": 0.122, "b": 0.015, "c": -0.005}, "volume_above_measured_percent": 1.3}, {"method": "r²SCAN", "program": "our DFT code", "values": {"volume": 33.07, "a": 12.345, "b": 4.435, "c": 12.081}, "minus_measured": {"volume": 1.34, "a": 0.159, "b": 0.048, "c": 0.212}, "volume_above_measured_percent": 4.2}, {"method": "r²SCAN", "program": "VASP 6.6.1", "values": {"volume": 33.08, "a": 12.353, "b": 4.438, "c": 12.07}, "minus_measured": {"volume": 1.35, "a": 0.167, "b": 0.051, "c": 0.201}, "volume_above_measured_percent": 4.3}, {"method": "r²SCAN+D3", "program": "our DFT code", "values": {"volume": 32.44, "a": 12.287, "b": 4.409, "c": 11.975}, "minus_measured": {"volume": 0.71, "a": 0.101, "b": 0.022, "c": 0.106}, "volume_above_measured_percent": 2.2, "vCPU_hours": 0.46, "longest_run": "Our DFT code, r²SCAN+D3 single point (20 atoms, 20 k-points, spin-polarised): 50 s on 4 vCPUs (AMD EPYC)"}, {"method": "r²SCAN+D4", "program": "our DFT code", "values": {"volume": 32.69, "a": 12.309, "b": 4.419, "c": 12.018}, "minus_measured": {"volume": 0.96, "a": 0.123, "b": 0.032, "c": 0.149}, "volume_above_measured_percent": 3.0, "vCPU_hours": 0.48, "longest_run": "Our DFT code, r²SCAN+D4 single point (20 atoms, 20 k-points, spin-polarised): 44 s on 4 vCPUs (AMD EPYC)"}, {"method": "r²SCAN+rVV10", "program": "our DFT code", "values": {"volume": 32.49, "a": 12.294, "b": 4.411, "c": 11.982}, "minus_measured": {"volume": 0.76, "a": 0.108, "b": 0.024, "c": 0.113}, "volume_above_measured_percent": 2.4}, {"method": "r²SCAN-L", "program": "VASP 6.6.1", "values": {"volume": 33.03, "a": 12.339, "b": 4.432, "c": 12.08}, "minus_measured": {"volume": 1.3, "a": 0.153, "b": 0.045, "c": 0.211}, "volume_above_measured_percent": 4.1}, {"method": "SCAN", "program": "VASP 6.6.1", "values": {"volume": 32.82, "a": 12.332, "b": 4.427, "c": 12.024}, "minus_measured": {"volume": 1.09, "a": 0.146, "b": 0.04, "c": 0.155}, "volume_above_measured_percent": 3.4}], "hybrid functionals": [{"method": "B3LYP", "program": "our DFT code", "values": {"volume": 34.66, "a": 12.466, "b": 4.491, "c": 12.383}, "minus_measured": {"volume": 2.93, "a": 0.28, "b": 0.104, "c": 0.514}, "volume_above_measured_percent": 9.3, "vCPU_hours": 17, "longest_run": "Our DFT code, B3LYP relaxation (20 atoms, 12 k-points, 7 steps): 28 min on 32 vCPUs (Intel Xeon)"}, {"method": "HSE06", "program": "our DFT code", "values": {"volume": 32.65, "a": 12.3, "b": 4.419, "c": 12.012}, "minus_measured": {"volume": 0.92, "a": 0.114, "b": 0.032, "c": 0.143}, "volume_above_measured_percent": 2.9, "vCPU_hours": 8.7, "longest_run": "Our DFT code, HSE06 relaxation (20 atoms, 12 k-points, 6 steps): 6.5 min on 32 vCPUs (AMD EPYC)"}, {"method": "HSE06+D3", "program": "our DFT code", "values": {"volume": 30.76, "a": 12.119, "b": 4.339, "c": 11.701}, "minus_measured": {"volume": -0.97, "a": -0.067, "b": -0.048, "c": -0.168}, "volume_above_measured_percent": -3.0, "vCPU_hours": 14, "longest_run": "Our DFT code, HSE06+D3 relaxation (20 atoms, 12 k-points, 6 steps): 10 min on 32 vCPUs (AMD EPYC)"}, {"method": "HSEsol", "program": "our DFT code", "values": {"volume": 31.6, "a": 12.195, "b": 4.379, "c": 11.832}, "minus_measured": {"volume": -0.13, "a": 0.009, "b": -0.008, "c": -0.037}, "volume_above_measured_percent": -0.4, "vCPU_hours": 17, "longest_run": "Our DFT code, HSEsol relaxation (20 atoms, 12 k-points, 6 steps): 15 min on 32 vCPUs (Intel Xeon)"}, {"method": "PBE0", "program": "our DFT code", "values": {"volume": 32.69, "a": 12.298, "b": 4.419, "c": 12.032}, "minus_measured": {"volume": 0.96, "a": 0.112, "b": 0.032, "c": 0.163}, "volume_above_measured_percent": 3.1, "vCPU_hours": 8.1, "longest_run": "Our DFT code, PBE0 relaxation (20 atoms, 12 k-points, 4 steps): 8.8 min on 32 vCPUs (AMD EPYC)"}, {"method": "r²SCAN0", "program": "our DFT code", "values": {"volume": 32.85, "a": 12.306, "b": 4.426, "c": 12.061}, "minus_measured": {"volume": 1.12, "a": 0.12, "b": 0.039, "c": 0.192}, "volume_above_measured_percent": 3.5, "vCPU_hours": 8.4, "longest_run": "Our DFT code, r²SCAN0 relaxation (20 atoms, 12 k-points, 4 steps): 12 min on 32 vCPUs (Intel Xeon)"}, {"method": "r²SCANh", "program": "our DFT code", "values": {"volume": 32.99, "a": 12.33, "b": 4.431, "c": 12.077}, "minus_measured": {"volume": 1.26, "a": 0.144, "b": 0.044, "c": 0.208}, "volume_above_measured_percent": 4.0, "vCPU_hours": 13, "longest_run": "Our DFT code, r²SCANh relaxation (20 atoms, 12 k-points, 4 steps): 15 min on 32 vCPUs (AMD EPYC)"}]}, "without_a_value": [{"methods": ["HSE06 in VASP"], "why": "Our set-up doesn't run it."}, {"methods": ["r²SCAN in ABINIT"], "why": "Our set-up doesn't run it."}, {"methods": ["OFR2 in VASP"], "why": "Our set-up doesn't run it."}]}